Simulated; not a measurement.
{"formula": "LiOH", "space_group": "P4/nmm", "property": "formation and cohesive energy", "units": {"formation energy": "eV per atom", "cohesive energy": "eV per atom"}, "notes": ["A measured enthalpy of formation is usually for about 298 K, and from the elements in their standard states. It includes zero-point motion and the heat that the compound and its elements take up from 0 K, which a calculated formation energy leaves out.", "The measured volume is a single paper's, mostly at room temperature, and other papers' can differ from it by 1 or 2%.", "The starting structure is a measured one from the Crystallography Open Database, with 6 atoms in the primitive cell.", "A method without structure_from relaxed the crystal itself. Its time sums all of its runs on this crystal, with any search of magnetic orders. A method with structure_from starts from that ground state, whose runs its time leaves out, and so does one with relaxed_again_from, which then relaxes the crystal by its own method. Runs on elements and free atoms, which many crystals share, are mostly left out too. Machines differ, so like runs' times can differ severalfold. K-points are counted before symmetry."], "measured": [{"quantity": "enthalpy of formation", "value": -1.684, "conditions": "at 298 K, by solution calorimetry, taken here to be of the form with space group P4/nmm", "source": "assessed by Gurvich et al., Journal of Physical and Chemical Reference Data, 1996"}, {"quantity": "cohesive energy", "value": 3.85, "conditions": "as an enthalpy, which we made from the first enthalpy of formation above and the elements' measured enthalpies of atomisation at 298 K", "source": "for the elements, Cox et al., CODATA Key Values for Thermodynamics, 1989", "remark": "Vibrations, and the free atoms' spin–orbit coupling, usually put such a value below the cohesive energy that is calculated without them, most of all with light or with heavy elements."}], "calculated": {"learned potentials": [{"method": "MACE-MPA-0 (a learned potential that was trained on PBE), at its own relaxed structure and not DFT's", "program": "UPET 0.3.1; MACE 0.3.16; ASE 3.30", "values": {"formation energy": -1.521}, "minus_measured": {"formation energy": 0.163}, "vCPU_hours": 0.54, "longest_run": "The learned potentials MACE-MPA-0, PET-MAD, PET-OMat and PET-OMATPES, relaxation in each (24 atoms): 55 s on 4 vCPUs (AMD EPYC)", "time_is_shared_with": ["PET-MAD", "PET-OMATPES", "PET-OMat"]}, {"method": "PET-MAD (a learned potential that was trained on r²SCAN), at its own relaxed structure and not DFT's", "program": "UPET 0.3.1; MACE 0.3.16; ASE 3.30", "values": {"formation energy": -1.647}, "minus_measured": {"formation energy": 0.037}, "vCPU_hours": 0.54, "longest_run": "The learned potentials MACE-MPA-0, PET-MAD, PET-OMat and PET-OMATPES, relaxation in each (24 atoms): 55 s on 4 vCPUs (AMD EPYC)", "time_is_shared_with": ["PET-OMATPES", "PET-OMat", "MACE-MPA-0"]}, {"method": "PET-OMat (a learned potential that was trained on PBE), at its own relaxed structure and not DFT's", "program": "UPET 0.3.1; MACE 0.3.16; ASE 3.30", "values": {"formation energy": -1.566}, "minus_measured": {"formation energy": 0.118}, "vCPU_hours": 0.54, "longest_run": "The learned potentials MACE-MPA-0, PET-MAD, PET-OMat and PET-OMATPES, relaxation in each (24 atoms): 55 s on 4 vCPUs (AMD EPYC)", "time_is_shared_with": ["PET-MAD", "PET-OMATPES", "MACE-MPA-0"]}, {"method": "PET-OMATPES (a learned potential that was trained on r²SCAN), at its own relaxed structure and not DFT's", "program": "UPET 0.3.1; MACE 0.3.16; ASE 3.30", "values": {"formation energy": -1.651}, "minus_measured": {"formation energy": 0.033}, "vCPU_hours": 0.54, "longest_run": "The learned potentials MACE-MPA-0, PET-MAD, PET-OMat and PET-OMATPES, relaxation in each (24 atoms): 55 s on 4 vCPUs (AMD EPYC)", "time_is_shared_with": ["PET-MAD", "PET-OMat", "MACE-MPA-0"]}], "the local density approximation": [{"method": "LDA", "program": "our DFT code", "notes": ["Its PAW files were made for PBE, and in tests two programs' LDA formation energies typically differed by 0.01 eV per atom, and by 0.02 in oxides."], "values": {"formation energy": -1.771}, "minus_measured": {"formation energy": -0.087}, "volume_above_measured_percent": -12.6, "vCPU_hours": 0.016, "longest_run": "Our DFT code, LDA relaxation (6 atoms, 192 k-points, 9 steps): 4 s on 4 vCPUs (AMD EPYC)"}], "GGAs": [{"method": "BLYP", "program": "our DFT code", "values": {"formation energy": -1.64}, "minus_measured": {"formation energy": 0.044}, "volume_above_measured_percent": 17.7, "vCPU_hours": 0.019, "longest_run": "Our DFT code, BLYP relaxation (6 atoms, 192 k-points, 12 steps): 4 s on 4 vCPUs (AMD EPYC)"}, {"method": "PBE", "program": "VASP 6.6.1", "values": {"formation energy": -1.557}, "minus_measured": {"formation energy": 0.127}, "volume_above_measured_percent": 7.5}, {"method": "PBE", "program": "our DFT code", "values": {"formation energy": -1.557}, "minus_measured": {"formation energy": 0.127}, "volume_above_measured_percent": 7.4, "vCPU_hours": 0.028, "longest_run": "Our DFT code, PBE relaxation (6 atoms, 192 k-points, 11 steps): 14 s on 4 vCPUs (Intel Xeon)"}, {"method": "PBEsol", "program": "our DFT code", "values": {"formation energy": -1.587}, "minus_measured": {"formation energy": 0.097}, "volume_above_measured_percent": -2.7, "vCPU_hours": 0.014, "longest_run": "Our DFT code, PBEsol single point (6 atoms, 192 k-points, spin-polarised): 3 s on 4 vCPUs (AMD EPYC)"}, {"method": "PBEsol", "program": "VASP 6.6.1", "values": {"formation energy": -1.588}, "minus_measured": {"formation energy": 0.096}, "volume_above_measured_percent": -2.5}, {"method": "revPBE", "program": "our DFT code", "caution": "Some of these results are doubtful; see the notes after them.", "values": {"formation energy": -1.466}, "minus_measured": {"formation energy": 0.218}, "volume_above_measured_percent": 33.6, "vCPU_hours": 0.02, "longest_run": "Our DFT code, revPBE relaxation (6 atoms, 192 k-points, 15 steps): 5 s on 4 vCPUs (AMD EPYC)", "notes_on_the_results": {"notes": ["Its relaxation moved far from the starting structure, so its bonding may differ from the real crystal's.", "Its layers, chains or molecules are all but unbound in this functional, so its volume probably depends on where the relaxation stopped."]}}, {"method": "RPBE", "program": "our DFT code", "caution": "Some of these results are doubtful; see the notes after them.", "values": {"formation energy": -1.469}, "minus_measured": {"formation energy": 0.215}, "volume_above_measured_percent": 31.2, "vCPU_hours": 0.033, "longest_run": "Our DFT code, RPBE relaxation (6 atoms, 192 k-points, 14 steps): 18 s on 4 vCPUs (Intel Xeon)", "notes_on_the_results": {"notes": ["Its relaxation moved far from the starting structure, so its bonding may differ from the real crystal's.", "Its layers, chains or molecules are all but unbound in this functional, so its volume probably depends on where the relaxation stopped."]}}], "GGAs with dispersion forces": [{"method": "BEEF-vdW", "program": "VASP 6.6.1", "values": {"formation energy": -1.579}, "minus_measured": {"formation energy": 0.105}, "volume_above_measured_percent": 11.3}, {"method": "optB86b-vdW", "program": "VASP 6.6.1", "values": {"formation energy": -1.617}, "minus_measured": {"formation energy": 0.067}, "volume_above_measured_percent": -2.1}, {"method": "optB88-vdW", "program": "VASP 6.6.1", "values": {"formation energy": -1.672}, "minus_measured": {"formation energy": 0.012}, "volume_above_measured_percent": -2.4}, {"method": "PBE+D3", "program": "our DFT code", "values": {"formation energy": -1.608}, "minus_measured": {"formation energy": 0.076}, "volume_above_measured_percent": -7.3, "vCPU_hours": 0.032, "longest_run": "Our DFT code, PBE+D3 relaxation (6 atoms, 192 k-points, 8 steps): 12 s on 4 vCPUs (Intel Xeon)"}, {"method": "rev-vdW-DF2", "program": "VASP 6.6.1", "values": {"formation energy": -1.619}, "minus_measured": {"formation energy": 0.065}, "volume_above_measured_percent": -0.7}, {"method": "revPBE+D3", "program": "our DFT code", "values": {"formation energy": -1.56}, "minus_measured": {"formation energy": 0.124}, "volume_above_measured_percent": -11.2, "vCPU_hours": 0.02, "longest_run": "Our DFT code, revPBE+D3 relaxation (6 atoms, 192 k-points, 9 steps): 4 s on 4 vCPUs (AMD EPYC)"}, {"method": "rVV10", "program": "VASP 6.6.1", "values": {"formation energy": -1.658}, "minus_measured": {"formation energy": 0.026}, "volume_above_measured_percent": -3.0}, {"method": "vdW-DF-cx", "program": "VASP 6.6.1", "values": {"formation energy": -1.563}, "minus_measured": {"formation energy": 0.121}, "volume_above_measured_percent": 0.9}, {"method": "vdW-DF2", "program": "VASP 6.6.1", "values": {"formation energy": -1.728}, "minus_measured": {"formation energy": -0.044}, "volume_above_measured_percent": 3.8}, {"method": "vdW-DF3-opt2", "program": "VASP 6.6.1", "values": {"formation energy": -1.644}, "minus_measured": {"formation energy": 0.04}, "volume_above_measured_percent": -2.9}, {"method": "BEEF-vdW, with its ensemble's spread", "program": "VASP 6.6.1", "relaxed_again_from": "r²SCAN+rVV10", "uncertainty_of_the_calculation": {"formation energy": 0.17}, "values": {"formation energy": -1.579}, "minus_measured": {"formation energy": 0.105}}], "meta-GGAs": [{"method": "LAK", "program": "VASP 6.6.1", "values": {"formation energy": -1.673}, "minus_measured": {"formation energy": 0.011}, "volume_above_measured_percent": -3.7}, {"method": "MS2", "program": "VASP 6.6.1", "values": {"formation energy": -1.554}, "minus_measured": {"formation energy": 0.13}, "volume_above_measured_percent": -1.8}, {"method": "r²SCAN", "program": "our DFT code", "values": {"formation energy": -1.642, "cohesive energy": 3.89}, "minus_measured": {"formation energy": 0.042, "cohesive energy": 0.04}, "volume_above_measured_percent": -3.2, "vCPU_hours": 0.017, "longest_run": "Our DFT code, r²SCAN relaxation (6 atoms, 192 k-points, 9 steps): 4 s on 4 vCPUs (AMD EPYC)"}, {"method": "r²SCAN", "program": "VASP 6.6.1", "values": {"formation energy": -1.642, "cohesive energy": 3.88}, "minus_measured": {"formation energy": 0.042, "cohesive energy": 0.03}, "volume_above_measured_percent": -2.6}, {"method": "r²SCAN", "program": "ABINIT 10.8.3", "notes": ["With this program's PAW files, the formation energies of some oxides, nitrides and fluorides lay 0.04 to 0.07 eV per atom from another program's in tests."], "values": {"formation energy": -1.633}, "minus_measured": {"formation energy": 0.051}, "volume_above_measured_percent": -2.8}, {"method": "r²SCAN+D3", "program": "our DFT code", "values": {"formation energy": -1.672}, "minus_measured": {"formation energy": 0.012}, "volume_above_measured_percent": -8.2, "vCPU_hours": 0.018, "longest_run": "Our DFT code, r²SCAN+D3 relaxation (6 atoms, 192 k-points, 9 steps): 4 s on 4 vCPUs (AMD EPYC)"}, {"method": "r²SCAN+D4", "program": "our DFT code", "values": {"formation energy": -1.663}, "minus_measured": {"formation energy": 0.021}, "volume_above_measured_percent": -5.4, "vCPU_hours": 0.017, "longest_run": "Our DFT code, r²SCAN+D4 relaxation (6 atoms, 192 k-points, 7 steps): 4 s on 4 vCPUs (AMD EPYC)"}, {"method": "r²SCAN+rVV10", "program": "our DFT code", "values": {"formation energy": -1.662, "cohesive energy": 3.93}, "minus_measured": {"formation energy": 0.022, "cohesive energy": 0.08}, "volume_above_measured_percent": -6.4, "vCPU_hours": 0.03, "longest_run": "Our DFT code, r²SCAN+rVV10 relaxation (6 atoms, 192 k-points, 9 steps): 16 s on 4 vCPUs (Intel Xeon)"}, {"method": "SCAN", "program": "VASP 6.6.1", "values": {"formation energy": -1.664}, "minus_measured": {"formation energy": 0.02}, "volume_above_measured_percent": -4.6}], "hybrid functionals": [{"method": "B3LYP", "program": "our DFT code", "values": {"formation energy": -1.707}, "minus_measured": {"formation energy": -0.023}, "volume_above_measured_percent": 9.3, "vCPU_hours": 0.098, "longest_run": "Our DFT code, B3LYP relaxation (6 atoms, 64 k-points, 10 steps): 10 s on 16 vCPUs (AMD EPYC)"}, {"method": "HSE06", "program": "our DFT code", "values": {"formation energy": -1.607}, "minus_measured": {"formation energy": 0.077}, "volume_above_measured_percent": 4.1, "vCPU_hours": 0.14, "longest_run": "Our DFT code, HSE06 relaxation (6 atoms, 64 k-points, 9 steps): 11 s on 16 vCPUs (AMD EPYC)"}, {"method": "HSE06", "program": "VASP 6.6.1", "values": {"formation energy": -1.607}, "minus_measured": {"formation energy": 0.077}, "volume_above_measured_percent": 4.4}, {"method": "HSE06+D3", "program": "our DFT code", "values": {"formation energy": -1.655}, "minus_measured": {"formation energy": 0.029}, "volume_above_measured_percent": -10.1, "vCPU_hours": 0.11, "longest_run": "Our DFT code, r²SCAN+rVV10 relaxation (6 atoms, 192 k-points, 9 steps): 16 s on 4 vCPUs (Intel Xeon)"}, {"method": "HSEsol", "program": "our DFT code", "values": {"formation energy": -1.64}, "minus_measured": {"formation energy": 0.044}, "volume_above_measured_percent": -3.3, "vCPU_hours": 0.15, "longest_run": "Our DFT code, HSEsol relaxation (6 atoms, 64 k-points, 7 steps): 22 s on 16 vCPUs (Intel Xeon)"}, {"method": "PBE0", "program": "our DFT code", "values": {"formation energy": -1.611}, "minus_measured": {"formation energy": 0.073}, "volume_above_measured_percent": 3.8, "vCPU_hours": 0.15, "longest_run": "Our DFT code, PBE0 relaxation (6 atoms, 64 k-points, 9 steps): 15 s on 16 vCPUs (AMD EPYC)"}, {"method": "r²SCAN0", "program": "our DFT code", "values": {"formation energy": -1.673}, "minus_measured": {"formation energy": 0.011}, "volume_above_measured_percent": -4.0, "vCPU_hours": 0.12, "longest_run": "Our DFT code, r²SCAN0 relaxation (6 atoms, 64 k-points, 6 steps): 15 s on 16 vCPUs (Intel Xeon)"}, {"method": "r²SCANh", "program": "our DFT code", "values": {"formation energy": -1.655}, "minus_measured": {"formation energy": 0.029}, "volume_above_measured_percent": -3.5, "vCPU_hours": 0.093, "longest_run": "Our DFT code, r²SCANh relaxation (6 atoms, 64 k-points, 7 steps): 11 s on 16 vCPUs (Intel Xeon)"}], "the RPA": [{"method": "RPA", "program": "VASP 6.6.1", "structure_from": "r²SCAN+rVV10", "uncertainty_of_the_calculation": {"formation energy": 0.03, "cohesive energy": 0.05}, "notes": ["The RPA's orbitals, r²SCAN's and not PBEsol's, were chosen here partly because they matched measured energies and volumes slightly better, in tests that may have included this crystal."], "values": {"formation energy": -1.67, "cohesive energy": 3.74}, "minus_measured": {"formation energy": 0.01, "cohesive energy": -0.11}}], "quantum Monte Carlo and coupled clusters": [{"method": "AFQMC", "program": "Our DFT code; VASP 6.6.1", "structure_from": "r²SCAN+rVV10", "uncertainty_of_the_calculation": {"cohesive energy": 0.06}, "notes": ["Our DFT code calculated the energy by auxiliary-field quantum Monte Carlo (AFQMC) for the structure that r²SCAN+rVV10 relaxed, in a supercell of 12 atoms at one k-point, with a basis made from PBEsol's orbitals. VASP carried it to the infinite crystal by the random-phase approximation (RPA) on Hartree–Fock orbitals."], "values": {"cohesive energy": 3.93}, "minus_measured": {"cohesive energy": 0.08}}, {"method": "diffusion Monte Carlo", "program": "QMCPACK 4.4.0; Quantum ESPRESSO 7.5", "structure_from": "r²SCAN+rVV10", "uncertainty_of_the_calculation": {"cohesive energy": 0.07}, "values": {"cohesive energy": 3.95}, "minus_measured": {"cohesive energy": 0.1}}]}, "without_a_value": [{"methods": ["AM05 in VASP"], "why": "It ran, and gave no value of this that we count. Its report says: Elemental O couldn't be calculated in AM05, so there is no formation energy."}, {"methods": ["revTPSS in VASP"], "why": "Our set-up doesn't run it."}, {"methods": ["r²SCAN-L in VASP"], "why": "Our set-up doesn't run it."}, {"methods": ["OFR2 in VASP"], "why": "Our set-up doesn't run it."}]}